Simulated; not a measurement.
{"formula": "YCl3", "space_group": "C2/m", "property": "cell", "units": {"volume": "Å³ per atom", "a": "Å", "b": "Å", "c": "Å", "β": "degrees"}, "notes": ["The measured volume is a single paper's, mostly at room temperature, and other papers' can differ from it by 1 or 2%.", "A calculated cell leaves out zero-point and thermal expansion, unless its method names them.", "The starting structure is a measured one from the Crystallography Open Database, with 8 atoms in the primitive cell.", "The measured cell has been carried to the calculated one's setting, which needn't be its paper's.", "A method without structure_from relaxed the crystal itself. Its time sums all of its runs on this crystal, with any search of magnetic orders. A method with structure_from starts from that ground state, whose runs its time leaves out, and so does one with relaxed_again_from, which then relaxes the crystal by its own method. Runs on elements and free atoms, which many crystals share, are mostly left out too. Machines differ, so like runs' times can differ severalfold. K-points are counted before symmetry."], "notes_on_several_methods": [{"methods": ["MACE-MPA-0 (a learned potential that was trained on PBE), at its own relaxed structure and not DFT's", "PET-MAD (a learned potential that was trained on r²SCAN), at its own relaxed structure and not DFT's", "PET-OMat (a learned potential that was trained on PBE), at its own relaxed structure and not DFT's", "PET-OMATPES (a learned potential that was trained on r²SCAN), at its own relaxed structure and not DFT's"], "note": "If its parts are held together only weakly, the volume can be far off, since the energy then changes little with the gaps between them and no potential has dispersion."}], "caution": "Some of these results are doubtful; see the notes after them.", "measured": [{"quantity": "volume", "value": 31.05, "conditions": "at an unlisted temperature", "source": "Templeton and Carter, Journal of Physical Chemistry 58, 940, 1954; COD 1528118"}, {"quantity": "a", "value": 6.92, "conditions": "at an unlisted temperature", "source": "Templeton and Carter, Journal of Physical Chemistry 58, 940, 1954; COD 1528118"}, {"quantity": "b", "value": 11.94, "conditions": "at an unlisted temperature", "source": "Templeton and Carter, Journal of Physical Chemistry 58, 940, 1954; COD 1528118"}, {"quantity": "c", "value": 6.44, "conditions": "at an unlisted temperature", "source": "Templeton and Carter, Journal of Physical Chemistry 58, 940, 1954; COD 1528118"}, {"quantity": "β", "value": 111, "conditions": "at an unlisted temperature", "source": "Templeton and Carter, Journal of Physical Chemistry 58, 940, 1954; COD 1528118"}], "calculated": {"learned potentials": [{"method": "MACE-MPA-0 (a learned potential that was trained on PBE), at its own relaxed structure and not DFT's", "program": "UPET 0.3.1; MACE 0.3.16; ASE 3.30", "calculation": "a look by learned potentials", "values": {"volume": 36.9}, "minus_measured": {"volume": 5.85}, "vCPU_hours": 0.38, "longest_run": "The learned potentials MACE-MPA-0, PET-MAD, PET-OMat and PET-OMATPES, relaxation in each (8 atoms): 50 s on 4 vCPUs (AMD EPYC)", "time_is_shared_with": ["PET-MAD", "PET-OMATPES", "PET-OMat"]}, {"method": "PET-MAD (a learned potential that was trained on r²SCAN), at its own relaxed structure and not DFT's", "program": "UPET 0.3.1; MACE 0.3.16; ASE 3.30", "calculation": "a look by learned potentials", "values": {"volume": 31.89}, "minus_measured": {"volume": 0.84}, "vCPU_hours": 0.38, "longest_run": "The learned potentials MACE-MPA-0, PET-MAD, PET-OMat and PET-OMATPES, relaxation in each (8 atoms): 50 s on 4 vCPUs (AMD EPYC)", "time_is_shared_with": ["PET-OMATPES", "PET-OMat", "MACE-MPA-0"]}, {"method": "PET-OMat (a learned potential that was trained on PBE), at its own relaxed structure and not DFT's", "program": "UPET 0.3.1; MACE 0.3.16; ASE 3.30", "calculation": "a look by learned potentials", "values": {"volume": 35.78}, "minus_measured": {"volume": 4.73}, "vCPU_hours": 0.38, "longest_run": "The learned potentials MACE-MPA-0, PET-MAD, PET-OMat and PET-OMATPES, relaxation in each (8 atoms): 50 s on 4 vCPUs (AMD EPYC)", "time_is_shared_with": ["PET-MAD", "PET-OMATPES", "MACE-MPA-0"]}, {"method": "PET-OMATPES (a learned potential that was trained on r²SCAN), at its own relaxed structure and not DFT's", "program": "UPET 0.3.1; MACE 0.3.16; ASE 3.30", "calculation": "a look by learned potentials", "values": {"volume": 32.7}, "minus_measured": {"volume": 1.65}, "vCPU_hours": 0.38, "longest_run": "The learned potentials MACE-MPA-0, PET-MAD, PET-OMat and PET-OMATPES, relaxation in each (8 atoms): 50 s on 4 vCPUs (AMD EPYC)", "time_is_shared_with": ["PET-MAD", "PET-OMat", "MACE-MPA-0"]}], "the local density approximation": [{"method": "LDA", "program": "our DFT code", "values": {"volume": 28.16, "a": 6.765, "b": 11.621, "c": 6.15, "β": 111.29}, "minus_measured": {"volume": -2.89, "a": -0.155, "b": -0.319, "c": -0.29, "β": 0.29}, "volume_above_measured_percent": -9.3, "vCPU_hours": 0.067, "longest_run": "Our DFT code, LDA single point with band energies (8 atoms, 40 k-points, bands at 97 k-points): 13 s on 4 vCPUs (AMD EPYC)"}], "GGAs": [{"method": "BLYP", "program": "our DFT code", "caution": "Some of these results are doubtful; see the notes after them.", "values": {"volume": 59.05}, "minus_measured": {"volume": 28.0}, "volume_above_measured_percent": 90.2, "vCPU_hours": 0.15, "longest_run": "Our DFT code, BLYP relaxation (8 atoms, 36 k-points, 28 steps): 45 s on 4 vCPUs (AMD EPYC)", "notes_on_the_results": {"notes": ["Its relaxation moved far from the starting structure, so its bonding may differ from the real crystal's."]}}, {"method": "PBE", "program": "VASP 6.6.1", "values": {"volume": 36.12, "a": 7.004, "b": 12.069, "c": 7.198, "β": 108.21}, "minus_measured": {"volume": 5.07, "a": 0.084, "b": 0.129, "c": 0.758, "β": -2.79}, "volume_above_measured_percent": 16.3}, {"method": "PBE", "program": "our DFT code", "values": {"volume": 36.08, "a": 6.988, "b": 12.094, "c": 7.195, "β": 108.3}, "minus_measured": {"volume": 5.03, "a": 0.068, "b": 0.154, "c": 0.755, "β": -2.7}, "volume_above_measured_percent": 16.2, "vCPU_hours": 0.062, "longest_run": "Our DFT code, PBE single point with band energies (8 atoms, 32 k-points, bands at 85 k-points): 13 s on 4 vCPUs (AMD EPYC)"}, {"method": "PBEsol", "program": "our DFT code", "values": {"volume": 32.6, "a": 6.874, "b": 11.884, "c": 6.753, "β": 109.01}, "minus_measured": {"volume": 1.55, "a": -0.046, "b": -0.056, "c": 0.313, "β": -1.99}, "volume_above_measured_percent": 5.0, "vCPU_hours": 0.079, "longest_run": "Our DFT code, PBEsol relaxation (8 atoms, 36 k-points, 9 steps): 13 s on 4 vCPUs (AMD EPYC)"}, {"method": "PBEsol", "program": "VASP 6.6.1", "values": {"volume": 32.5, "a": 6.878, "b": 11.881, "c": 6.737, "β": 109.16}, "minus_measured": {"volume": 1.45, "a": -0.042, "b": -0.059, "c": 0.297, "β": -1.84}, "volume_above_measured_percent": 4.7}, {"method": "revPBE", "program": "our DFT code", "caution": "Some of these results are doubtful; see the notes after them.", "values": {"volume": 43.45, "a": 7.086, "b": 12.272, "c": 8.353, "β": 106.83}, "minus_measured": {"volume": 12.4, "a": 0.166, "b": 0.332, "c": 1.913, "β": -4.17}, "volume_above_measured_percent": 39.9, "vCPU_hours": 0.081, "longest_run": "Our DFT code, revPBE relaxation (8 atoms, 36 k-points, 11 steps): 9 s on 4 vCPUs (AMD EPYC)", "notes_on_the_results": {"notes": ["Its relaxation moved far from the starting structure, so its bonding may differ from the real crystal's."]}}, {"method": "RPBE", "program": "our DFT code", "caution": "Some of these results are doubtful; see the notes after them.", "values": {"volume": 39.86, "a": 7.103, "b": 12.296, "c": 7.673, "β": 107.9}, "minus_measured": {"volume": 8.81, "a": 0.183, "b": 0.356, "c": 1.233, "β": -3.1}, "volume_above_measured_percent": 28.4, "vCPU_hours": 0.078, "longest_run": "Our DFT code, RPBE relaxation (8 atoms, 36 k-points, 10 steps): 14 s on 4 vCPUs (AMD EPYC)"}], "GGAs with dispersion forces": [{"method": "BEEF-vdW", "program": "VASP 6.6.1", "values": {"volume": 32.74, "a": 6.972, "b": 12.056, "c": 6.657, "β": 110.6}, "minus_measured": {"volume": 1.69, "a": 0.052, "b": 0.116, "c": 0.217, "β": -0.4}, "volume_above_measured_percent": 5.4}, {"method": "optB86b-vdW", "program": "VASP 6.6.1", "values": {"volume": 29.8, "a": 6.853, "b": 11.753, "c": 6.344, "β": 111.06}, "minus_measured": {"volume": -1.25, "a": -0.067, "b": -0.187, "c": -0.096, "β": 0.06}, "volume_above_measured_percent": -4.0}, {"method": "PBE+D3", "program": "our DFT code", "values": {"volume": 30.24, "a": 6.861, "b": 11.832, "c": 6.379, "β": 110.89}, "minus_measured": {"volume": -0.81, "a": -0.059, "b": -0.108, "c": -0.061, "β": -0.11}, "volume_above_measured_percent": -2.6, "vCPU_hours": 0.064, "longest_run": "Our DFT code, PBE+D3 single point with band energies (8 atoms, 36 k-points, bands at 97 k-points): 13 s on 4 vCPUs (AMD EPYC)"}, {"method": "rev-vdW-DF2", "program": "VASP 6.6.1", "values": {"volume": 30.12, "a": 6.876, "b": 11.793, "c": 6.367, "β": 111.03}, "minus_measured": {"volume": -0.93, "a": -0.044, "b": -0.147, "c": -0.073, "β": 0.03}, "volume_above_measured_percent": -3.0}, {"method": "revPBE+D3", "program": "our DFT code", "values": {"volume": 29.58, "a": 6.829, "b": 11.789, "c": 6.303, "β": 111.17}, "minus_measured": {"volume": -1.47, "a": -0.091, "b": -0.151, "c": -0.137, "β": 0.17}, "volume_above_measured_percent": -4.7, "vCPU_hours": 0.058, "longest_run": "Our DFT code, revPBE+D3 single point with band energies (8 atoms, 36 k-points, bands at 97 k-points): 9 s on 4 vCPUs (AMD EPYC)"}, {"method": "rVV10", "program": "VASP 6.6.1", "values": {"volume": 29.87, "a": 6.864, "b": 11.908, "c": 6.279, "β": 111.39}, "minus_measured": {"volume": -1.18, "a": -0.056, "b": -0.032, "c": -0.161, "β": 0.39}, "volume_above_measured_percent": -3.8}, {"method": "vdW-DF-cx", "program": "VASP 6.6.1", "values": {"volume": 30.8, "a": 6.819, "b": 11.843, "c": 6.506, "β": 110.27}, "minus_measured": {"volume": -0.25, "a": -0.101, "b": -0.097, "c": 0.066, "β": -0.73}, "volume_above_measured_percent": -0.8}, {"method": "vdW-DF2", "program": "VASP 6.6.1", "values": {"volume": 31.87, "a": 7.03, "b": 12.058, "c": 6.46, "β": 111.36}, "minus_measured": {"volume": 0.82, "a": 0.11, "b": 0.118, "c": 0.02, "β": 0.36}, "volume_above_measured_percent": 2.7}, {"method": "vdW-DF3-opt2", "program": "VASP 6.6.1", "values": {"volume": 29.55, "a": 6.85, "b": 11.747, "c": 6.302, "β": 111.22}, "minus_measured": {"volume": -1.5, "a": -0.07, "b": -0.193, "c": -0.138, "β": 0.22}, "volume_above_measured_percent": -4.8}], "meta-GGAs": [{"method": "LAK", "program": "VASP 6.6.1", "values": {"volume": 30.75, "a": 6.965, "b": 11.981, "c": 6.325, "β": 111.22}, "minus_measured": {"volume": -0.3, "a": 0.045, "b": 0.041, "c": -0.115, "β": 0.22}, "volume_above_measured_percent": -1.0}, {"method": "MS2", "program": "VASP 6.6.1", "values": {"volume": 33.04, "a": 6.938, "b": 11.99, "c": 6.742, "β": 109.53}, "minus_measured": {"volume": 1.99, "a": 0.018, "b": 0.05, "c": 0.302, "β": -1.47}, "volume_above_measured_percent": 6.4}, {"method": "revTPSS", "program": "VASP 6.6.1", "caution": "Some of these results are doubtful; see the notes after them.", "values": {"volume": 39.09, "a": 6.975, "b": 12.08, "c": 7.776, "β": 107.34}, "minus_measured": {"volume": 8.04, "a": 0.055, "b": 0.14, "c": 1.336, "β": -3.66}, "volume_above_measured_percent": 25.9}, {"method": "r²SCAN", "program": "our DFT code", "values": {"volume": 32.09, "a": 6.931, "b": 11.968, "c": 6.586, "β": 109.97}, "minus_measured": {"volume": 1.04, "a": 0.011, "b": 0.028, "c": 0.146, "β": -1.03}, "volume_above_measured_percent": 3.4, "vCPU_hours": 0.13, "longest_run": "Our DFT code, r²SCAN single point with band energies (8 atoms, 36 k-points, bands at 97 k-points): 18 s on 4 vCPUs (AMD EPYC)"}, {"method": "r²SCAN", "program": "VASP 6.6.1", "values": {"volume": 32.03, "a": 6.928, "b": 11.963, "c": 6.582, "β": 110.02}, "minus_measured": {"volume": 0.98, "a": 0.008, "b": 0.023, "c": 0.142, "β": -0.98}, "volume_above_measured_percent": 3.2}, {"method": "r²SCAN", "program": "ABINIT 10.8.3", "values": {"volume": 31.93, "a": 6.931, "b": 11.968, "c": 6.554, "β": 109.97}, "minus_measured": {"volume": 0.88, "a": 0.011, "b": 0.028, "c": 0.114, "β": -1.03}, "volume_above_measured_percent": 2.9}, {"method": "r²SCAN+D3", "program": "our DFT code", "values": {"volume": 30.29, "a": 6.87, "b": 11.852, "c": 6.371, "β": 110.88}, "minus_measured": {"volume": -0.76, "a": -0.05, "b": -0.088, "c": -0.069, "β": -0.12}, "volume_above_measured_percent": -2.4, "vCPU_hours": 0.077, "longest_run": "Our DFT code, r²SCAN+D3 single point with band energies (8 atoms, 36 k-points, bands at 97 k-points): 17 s on 4 vCPUs (AMD EPYC)"}, {"method": "r²SCAN+D4", "program": "our DFT code", "values": {"volume": 30.77, "a": 6.889, "b": 11.888, "c": 6.425, "β": 110.66}, "minus_measured": {"volume": -0.28, "a": -0.031, "b": -0.052, "c": -0.015, "β": -0.34}, "volume_above_measured_percent": -0.9, "vCPU_hours": 0.088, "longest_run": "Our DFT code, r²SCAN+D4 single point with band energies (8 atoms, 36 k-points, bands at 97 k-points): 16 s on 4 vCPUs (AMD EPYC)"}, {"method": "r²SCAN+rVV10", "program": "our DFT code", "values": {"volume": 29.96, "a": 6.855, "b": 11.826, "c": 6.332, "β": 110.98}, "minus_measured": {"volume": -1.09, "a": -0.065, "b": -0.114, "c": -0.108, "β": -0.02}, "volume_above_measured_percent": -3.5, "vCPU_hours": 0.13, "longest_run": "Our DFT code, r²SCAN+rVV10 relaxation (8 atoms, 180 k-points, 2 steps): 14 s on 16 vCPUs (Intel Xeon)"}, {"method": "SCAN", "program": "VASP 6.6.1", "values": {"volume": 31.45, "a": 6.92, "b": 11.913, "c": 6.502, "β": 110.16}, "minus_measured": {"volume": 0.4, "a": 0.0, "b": -0.027, "c": 0.062, "β": -0.84}, "volume_above_measured_percent": 1.3}], "hybrid functionals": [{"method": "B3LYP", "program": "our DFT code", "caution": "Some of these results are doubtful; see the notes after them.", "values": {"volume": 51.99}, "minus_measured": {"volume": 20.94}, "volume_above_measured_percent": 67.5, "vCPU_hours": 0.51, "longest_run": "Our DFT code, B3LYP relaxation (8 atoms, 18 k-points, 17 steps): 50 s on 16 vCPUs (AMD EPYC)", "notes_on_the_results": {"notes": ["Its relaxation moved far from the starting structure, so its bonding may differ from the real crystal's."]}}, {"method": "HSE06", "program": "our DFT code", "values": {"volume": 35.5, "a": 6.967, "b": 12.056, "c": 7.122, "β": 108.27}, "minus_measured": {"volume": 4.45, "a": 0.047, "b": 0.116, "c": 0.682, "β": -2.73}, "volume_above_measured_percent": 14.3, "vCPU_hours": 0.36, "longest_run": "Our DFT code, HSE06 relaxation (8 atoms, 18 k-points, 11 steps): 23 s on 16 vCPUs (AMD EPYC)"}, {"method": "HSE06+D3", "program": "our DFT code", "values": {"volume": 29.27, "a": 6.817, "b": 11.759, "c": 6.267, "β": 111.24}, "minus_measured": {"volume": -1.78, "a": -0.103, "b": -0.181, "c": -0.173, "β": 0.24}, "volume_above_measured_percent": -5.7, "vCPU_hours": 0.29, "longest_run": "Our DFT code, HSE06+D3 relaxation (8 atoms, 20 k-points, 5 steps): 19 s on 16 vCPUs (AMD EPYC)"}, {"method": "HSEsol", "program": "our DFT code", "values": {"volume": 32.78, "a": 6.889, "b": 11.909, "c": 6.76, "β": 108.97}, "minus_measured": {"volume": 1.73, "a": -0.031, "b": -0.031, "c": 0.32, "β": -2.03}, "volume_above_measured_percent": 5.6, "vCPU_hours": 0.72, "longest_run": "Our DFT code, HSEsol relaxation (8 atoms, 18 k-points, 10 steps): 99 s on 16 vCPUs (AMD EPYC)"}, {"method": "PBE0", "program": "our DFT code", "values": {"volume": 35.49, "a": 6.964, "b": 12.052, "c": 7.123, "β": 108.22}, "minus_measured": {"volume": 4.44, "a": 0.044, "b": 0.112, "c": 0.683, "β": -2.78}, "volume_above_measured_percent": 14.3, "vCPU_hours": 0.46, "longest_run": "Our DFT code, PBE0 relaxation (8 atoms, 18 k-points, 7 steps): 32 s on 16 vCPUs (Intel Xeon)"}, {"method": "r²SCAN0", "program": "our DFT code", "values": {"volume": 32.13, "a": 6.932, "b": 11.967, "c": 6.589, "β": 109.86}, "minus_measured": {"volume": 1.08, "a": 0.012, "b": 0.027, "c": 0.149, "β": -1.14}, "volume_above_measured_percent": 3.5, "vCPU_hours": 0.24, "longest_run": "Our DFT code, r²SCAN relaxation (8 atoms, 180 k-points, 2 steps): 17 s on 16 vCPUs (Intel Xeon)"}, {"method": "r²SCANh", "program": "our DFT code", "values": {"volume": 32.12, "a": 6.932, "b": 11.966, "c": 6.587, "β": 109.86}, "minus_measured": {"volume": 1.07, "a": 0.012, "b": 0.026, "c": 0.147, "β": -1.14}, "volume_above_measured_percent": 3.4, "vCPU_hours": 0.26, "longest_run": "Our DFT code, r²SCAN relaxation (8 atoms, 180 k-points, 2 steps): 17 s on 16 vCPUs (Intel Xeon)"}]}, "without_a_value": [{"methods": ["AM05 in VASP"], "why": "Our set-up doesn't run it."}, {"methods": ["optB88-vdW in VASP"], "why": "Our set-up doesn't run it."}, {"methods": ["r²SCAN-L in VASP"], "why": "Our set-up doesn't run it."}, {"methods": ["OFR2 in VASP"], "why": "Our set-up doesn't run it."}], "notes_on_the_results": {"notes_on_several_methods": [{"methods": ["BLYP", "revPBE", "RPBE", "revTPSS", "B3LYP"], "note": "Its layers, chains or molecules are all but unbound in this functional, so its volume probably depends on where the relaxation stopped."}]}}